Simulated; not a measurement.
{"formula": "NiCO3", "space_group": "R-3c", "property": "formation and cohesive energy", "units": {"formation energy": "eV per atom", "cohesive energy": "eV per atom"}, "notes": ["A measured enthalpy of formation is usually for about 298 K, and from the elements in their standard states. It includes zero-point motion and the heat that the compound and its elements take up from 0 K, which a calculated formation energy leaves out.", "The measured volume is a single paper's, mostly at room temperature, and other papers' can differ from it by 1 or 2%.", "The starting structure is a measured one from the Crystallography Open Database, with 10 atoms in the primitive cell.", "The ground states with a U are in r²SCAN+U (U = 2.4 eV on Ni) and PBE+U (U = 6.2 eV on Ni).", "Each ground state has the lowest of a few collinear magnetic orders, which needn't be the real crystal's.", "A method without structure_from relaxed the crystal itself. Its time sums all of its runs on this crystal, with any search of magnetic orders. A method with structure_from starts from that ground state, whose runs its time leaves out, and so does one with relaxed_again_from, which then relaxes the crystal by its own method. Runs on elements and free atoms, which many crystals share, are mostly left out too. Machines differ, so like runs' times can differ severalfold. K-points are counted before symmetry."], "notes_on_several_methods": [{"methods": ["B3LYP", "HSE06", "HSE06+D3", "HSEsol", "PBE0", "r²SCAN0", "r²SCANh"], "note": "Elemental Ni's magnetic order and energy are in doubt, since its d orbitals have several states. In our tests in HSE06, a ferromagnet of lower symmetry lay 0.05 eV per atom below the cubic one that was compared."}], "caution": "Some of these results are doubtful; see the notes after them.", "measured": [{"quantity": "enthalpy of formation", "value": -1.479, "conditions": "at 298.15 K, from its solubility in water, taken here to be of the form with space group R-3c", "source": "assessed by Wallner et al., Thermochimica Acta, 2002"}, {"quantity": "cohesive energy", "value": 5.41, "conditions": "as an enthalpy, which we made from the first enthalpy of formation above and the elements' measured enthalpies of atomisation at 298 K", "source": "for the elements, McBride et al., NASA Glenn Coefficients for Calculating Thermodynamic Properties of Individual Species, 2002; Cox et al., CODATA Key Values for Thermodynamics, 1989", "remark": "Vibrations, and the free atoms' spin–orbit coupling, usually put such a value below the cohesive energy that is calculated without them, most of all with light or with heavy elements."}], "calculated": {"learned potentials": [{"method": "PET-OMATPES (a learned potential that was trained on r²SCAN), at its own relaxed structure and not DFT's", "program": "UPET 0.3.1; MACE 0.3.16; ASE 3.30", "values": {"formation energy": -1.361}, "minus_measured": {"formation energy": 0.118}, "vCPU_hours": 0.34, "longest_run": "The learned potentials MACE-MPA-0, PET-MAD, PET-OMat and PET-OMATPES, relaxation in each (8 atoms): 48 s on 4 vCPUs (AMD EPYC)"}], "the local density approximation": [{"method": "LDA", "program": "our DFT code", "notes": ["Its PAW files were made for PBE, and in tests two programs' LDA formation energies typically differed by 0.01 eV per atom, and by 0.02 in oxides."], "values": {"formation energy": -1.35}, "minus_measured": {"formation energy": 0.129}, "volume_above_measured_percent": -7.7, "magnetic_order": "antiferromagnetic", "vCPU_hours": 0.23, "longest_run": "Our DFT code, LDA single point (20 atoms, 100 k-points, spin-polarised, light settings): 35 s on 4 vCPUs (Intel Xeon)"}], "GGAs": [{"method": "BLYP", "program": "our DFT code", "values": {"formation energy": -1.135}, "minus_measured": {"formation energy": 0.344}, "volume_above_measured_percent": 5.9, "magnetic_order": "antiferromagnetic", "vCPU_hours": 0.16, "longest_run": "Our DFT code, BLYP single point with band energies (10 atoms, 448 k-points, bands at 59 k-points, spin-polarised): 35 s on 4 vCPUs (Intel Xeon)"}, {"method": "PBE", "program": "VASP 6.6.1", "values": {"formation energy": -1.104}, "minus_measured": {"formation energy": 0.375}, "volume_above_measured_percent": 2.1, "magnetic_order": "antiferromagnetic"}, {"method": "PBE", "program": "our DFT code", "values": {"formation energy": -1.104}, "minus_measured": {"formation energy": 0.375}, "volume_above_measured_percent": 2.0, "magnetic_order": "antiferromagnetic", "vCPU_hours": 0.14, "longest_run": "Our DFT code, PBE single point with band energies (10 atoms, 448 k-points, bands at 76 k-points, spin-polarised): 18 s on 4 vCPUs (AMD EPYC)"}, {"method": "PBEsol", "program": "our DFT code", "values": {"formation energy": -1.16}, "minus_measured": {"formation energy": 0.319}, "volume_above_measured_percent": -3.4, "magnetic_order": "antiferromagnetic", "vCPU_hours": 0.2, "longest_run": "Our DFT code, PBEsol single point (20 atoms, 100 k-points, spin-polarised, light settings): 38 s on 4 vCPUs (Intel Xeon)"}, {"method": "PBEsol", "program": "VASP 6.6.1", "values": {"formation energy": -1.162}, "minus_measured": {"formation energy": 0.317}, "volume_above_measured_percent": -3.2, "magnetic_order": "antiferromagnetic"}, {"method": "revPBE", "program": "our DFT code", "values": {"formation energy": -0.981}, "minus_measured": {"formation energy": 0.498}, "volume_above_measured_percent": 5.6, "magnetic_order": "antiferromagnetic", "vCPU_hours": 0.16, "longest_run": "Our DFT code, revPBE single point with band energies (10 atoms, 448 k-points, bands at 76 k-points, spin-polarised): 14 s on 4 vCPUs (AMD EPYC)"}, {"method": "RPBE", "program": "our DFT code", "values": {"formation energy": -0.98}, "minus_measured": {"formation energy": 0.499}, "volume_above_measured_percent": 6.9, "magnetic_order": "antiferromagnetic", "vCPU_hours": 0.2, "longest_run": "Our DFT code, RPBE relaxation (10 atoms, 100 k-points, spin-polarised, 7 steps): 54 s on 4 vCPUs (Intel Xeon)"}], "GGAs with dispersion forces": [{"method": "BEEF-vdW", "program": "VASP 6.6.1", "values": {"formation energy": -1.124}, "minus_measured": {"formation energy": 0.355}, "volume_above_measured_percent": 4.4, "magnetic_order": "antiferromagnetic"}, {"method": "optB86b-vdW", "program": "VASP 6.6.1", "values": {"formation energy": -1.222}, "minus_measured": {"formation energy": 0.257}, "volume_above_measured_percent": -1.1, "magnetic_order": "antiferromagnetic"}, {"method": "optB88-vdW", "program": "VASP 6.6.1", "values": {"formation energy": -1.274}, "minus_measured": {"formation energy": 0.205}, "volume_above_measured_percent": -0.1, "magnetic_order": "antiferromagnetic"}, {"method": "PBE+D3", "program": "our DFT code", "caution": "Some of these results are doubtful; see the notes after them.", "values": {"formation energy": -1.137}, "minus_measured": {"formation energy": 0.342}, "volume_above_measured_percent": -0.1, "magnetic_order": "antiferromagnetic", "vCPU_hours": 0.13, "longest_run": "Our DFT code, PBE+D3 single point with band energies (10 atoms, 448 k-points, bands at 97 k-points, spin-polarised): 18 s on 4 vCPUs (AMD EPYC)"}, {"method": "rev-vdW-DF2", "program": "VASP 6.6.1", "values": {"formation energy": -1.209}, "minus_measured": {"formation energy": 0.27}, "volume_above_measured_percent": -0.9, "magnetic_order": "antiferromagnetic"}, {"method": "rVV10", "program": "VASP 6.6.1", "values": {"formation energy": -1.262}, "minus_measured": {"formation energy": 0.217}, "volume_above_measured_percent": 1.9, "magnetic_order": "antiferromagnetic"}, {"method": "vdW-DF-cx", "program": "VASP 6.6.1", "values": {"formation energy": -1.172}, "minus_measured": {"formation energy": 0.307}, "volume_above_measured_percent": -2.4, "magnetic_order": "antiferromagnetic"}, {"method": "vdW-DF2", "program": "VASP 6.6.1", "values": {"formation energy": -1.295}, "minus_measured": {"formation energy": 0.184}, "volume_above_measured_percent": 7.3, "magnetic_order": "antiferromagnetic"}, {"method": "vdW-DF3-opt2", "program": "VASP 6.6.1", "values": {"formation energy": -1.24}, "minus_measured": {"formation energy": 0.239}, "volume_above_measured_percent": -1.6, "magnetic_order": "antiferromagnetic"}, {"method": "BEEF-vdW, with its ensemble's spread", "program": "VASP 6.6.1", "relaxed_again_from": "r²SCAN+U", "magnetic_order_of_its_ground_state": "antiferromagnetic", "uncertainty_of_the_calculation": {"formation energy": 0.15}, "values": {"formation energy": -1.124}, "minus_measured": {"formation energy": 0.355}}], "meta-GGAs": [{"method": "LAK", "program": "VASP 6.6.1", "values": {"formation energy": -1.555}, "minus_measured": {"formation energy": -0.076}, "volume_above_measured_percent": 1.7, "magnetic_order": "antiferromagnetic"}, {"method": "MS2", "program": "VASP 6.6.1", "values": {"formation energy": -1.312}, "minus_measured": {"formation energy": 0.167}, "volume_above_measured_percent": -1.4, "magnetic_order": "antiferromagnetic"}, {"method": "revTPSS", "program": "VASP 6.6.1", "notes": ["In our tests this functional took one or more elements, which it isn't run on, to energies that seem too low by over 0.1 eV per atom. A compound could do the same."], "values": {"formation energy": -1.107}, "minus_measured": {"formation energy": 0.372}, "volume_above_measured_percent": -0.9, "magnetic_order": "antiferromagnetic"}, {"method": "r²SCAN", "program": "our DFT code", "values": {"formation energy": -1.409, "cohesive energy": 5.57}, "minus_measured": {"formation energy": 0.07, "cohesive energy": 0.16}, "volume_above_measured_percent": -1.5, "magnetic_order": "antiferromagnetic", "vCPU_hours": 0.28, "longest_run": "Our DFT code, r²SCAN relaxation (10 atoms, 100 k-points, spin-polarised, 5 steps): 84 s on 4 vCPUs (Intel Xeon)"}, {"method": "r²SCAN", "program": "VASP 6.6.1", "values": {"formation energy": -1.41, "cohesive energy": 5.54}, "minus_measured": {"formation energy": 0.069, "cohesive energy": 0.13}, "volume_above_measured_percent": -1.4, "magnetic_order": "antiferromagnetic"}, {"method": "r²SCAN", "program": "ABINIT 10.8.3", "notes": ["With this program's PAW files, the formation energies of some oxides, nitrides and fluorides lay 0.04 to 0.07 eV per atom from another program's in tests."], "values": {"formation energy": -1.412}, "minus_measured": {"formation energy": 0.067}, "volume_above_measured_percent": -1.4, "magnetic_order": "antiferromagnetic"}, {"method": "r²SCAN+D3", "program": "our DFT code", "caution": "Some of these results are doubtful; see the notes after them.", "values": {"formation energy": -1.423}, "minus_measured": {"formation energy": 0.056}, "volume_above_measured_percent": -2.3, "magnetic_order": "antiferromagnetic", "vCPU_hours": 0.21, "longest_run": "Our DFT code, r²SCAN+D3 relaxation (10 atoms, 100 k-points, spin-polarised, 5 steps): 21 s on 4 vCPUs (AMD EPYC)"}, {"method": "r²SCAN+D4", "program": "our DFT code", "values": {"formation energy": -1.442}, "minus_measured": {"formation energy": 0.037}, "volume_above_measured_percent": -2.3, "magnetic_order": "antiferromagnetic", "vCPU_hours": 0.3, "longest_run": "Our DFT code, r²SCAN+D4 relaxation (10 atoms, 100 k-points, spin-polarised, 5 steps): 86 s on 4 vCPUs (Intel Xeon)"}, {"method": "r²SCAN+rVV10", "program": "our DFT code", "values": {"formation energy": -1.456, "cohesive energy": 5.69}, "minus_measured": {"formation energy": 0.023, "cohesive energy": 0.28}, "volume_above_measured_percent": -2.7, "magnetic_order": "antiferromagnetic", "vCPU_hours": 0.4, "longest_run": "Our DFT code, r²SCAN+rVV10 single point (10 atoms, 100 k-points, spin-polarised): 35 s on 4 vCPUs (Intel Xeon)"}], "functionals with a Hubbard U": [{"method": "PBE+U", "program": "our DFT code", "is_fitted_to_such_measurements": true, "notes": ["The reference energies of O₂, F₂, Cl₂ and each metal with a U, and most values of U, were fitted to measured formation enthalpies, which may have included this crystal's."], "values": {"formation energy": -1.575}, "minus_measured": {"formation energy": -0.096}, "volume_above_measured_percent": 4.7, "magnetic_order": "antiferromagnetic", "vCPU_hours": 0.19, "longest_run": "Our DFT code, PBE+U relaxation (10 atoms, 100 k-points, spin-polarised, 7 steps): 24 s on 4 vCPUs (AMD EPYC)"}, {"method": "r²SCAN+U", "program": "our DFT code", "is_fitted_to_such_measurements": true, "notes": ["The reference energies of O₂, F₂, Cl₂ and each metal with a U, and most values of U, were fitted to measured formation enthalpies, which may have included this crystal's."], "values": {"formation energy": -1.506}, "minus_measured": {"formation energy": -0.027}, "volume_above_measured_percent": -0.5, "magnetic_order": "antiferromagnetic", "vCPU_hours": 0.26, "longest_run": "Our DFT code, r²SCAN+U relaxation (10 atoms, 100 k-points, spin-polarised, 4 steps): 27 s on 4 vCPUs (AMD EPYC)"}], "hybrid functionals": [{"method": "B3LYP", "program": "our DFT code", "values": {"formation energy": -1.505}, "minus_measured": {"formation energy": -0.026}, "volume_above_measured_percent": 2.6, "magnetic_order": "antiferromagnetic", "vCPU_hours": 0.91, "longest_run": "Our DFT code, B3LYP relaxation (10 atoms, 50 k-points, spin-polarised, 6 steps): 32 s on 16 vCPUs (Intel Xeon)"}, {"method": "HSE06", "program": "our DFT code", "values": {"formation energy": -1.525}, "minus_measured": {"formation energy": -0.046}, "volume_above_measured_percent": -0.1, "magnetic_order": "antiferromagnetic", "vCPU_hours": 1.4, "longest_run": "Our DFT code, r²SCAN relaxation (10 atoms, 100 k-points, spin-polarised, 5 steps): 84 s on 4 vCPUs (Intel Xeon)", "notes_on_the_results": {"notes": ["Its formation energy is from fcc Ni (space group Fm-3m, antiferromagnetic in the lowest state that our search found in HSE06, unlike the real metal), graphite (space group P6_3/mmc) and O₂ molecules."]}}, {"method": "HSE06+D3", "program": "our DFT code", "caution": "Some of these results are doubtful; see the notes after them.", "values": {"formation energy": -1.539}, "minus_measured": {"formation energy": -0.06}, "volume_above_measured_percent": -2.0, "magnetic_order": "antiferromagnetic", "vCPU_hours": 1.5, "longest_run": "Our DFT code, HSE06+D3 relaxation (10 atoms, 50 k-points, spin-polarised, 5 steps): 65 s on 16 vCPUs (AMD EPYC)"}, {"method": "HSEsol", "program": "our DFT code", "values": {"formation energy": -1.57}, "minus_measured": {"formation energy": -0.091}, "volume_above_measured_percent": -3.9, "magnetic_order": "antiferromagnetic", "vCPU_hours": 1.2, "longest_run": "Our DFT code, HSEsol relaxation (10 atoms, 50 k-points, spin-polarised, 4 steps): 58 s on 16 vCPUs (AMD EPYC)"}, {"method": "PBE0", "program": "our DFT code", "values": {"formation energy": -1.534}, "minus_measured": {"formation energy": -0.055}, "volume_above_measured_percent": -0.3, "magnetic_order": "antiferromagnetic", "vCPU_hours": 0.94, "longest_run": "Our DFT code, PBE0 single point (10 atoms, 50 k-points, spin-polarised): 36 s on 16 vCPUs (AMD EPYC)", "notes_on_the_results": {"notes": ["Its formation energy is from fcc Ni (space group Fm-3m, antiferromagnetic in the lowest state that our search found in PBE0, unlike the real metal), graphite (space group P6_3/mmc) and O₂ molecules."]}}, {"method": "r²SCAN0", "program": "our DFT code", "values": {"formation energy": -1.744}, "minus_measured": {"formation energy": -0.265}, "volume_above_measured_percent": -2.1, "magnetic_order": "antiferromagnetic, undecided", "vCPU_hours": 0.94, "longest_run": "Our DFT code, r²SCAN0 single point (10 atoms, 50 k-points, spin-polarised): 34 s on 16 vCPUs (AMD EPYC)", "notes_on_the_results": {"notes": ["Its formation energy is from fcc Ni (space group Fm-3m, antiferromagnetic in the lowest state that our search found in r²SCAN0, unlike the real metal), graphite (space group P6_3/mmc) and O₂ molecules."]}}, {"method": "r²SCANh", "program": "our DFT code", "values": {"formation energy": -1.555}, "minus_measured": {"formation energy": -0.076}, "volume_above_measured_percent": -1.7, "magnetic_order": "antiferromagnetic", "vCPU_hours": 0.78, "longest_run": "Our DFT code, r²SCANh single point (10 atoms, 50 k-points, spin-polarised): 29 s on 16 vCPUs (AMD EPYC)"}], "the RPA": [{"method": "RPA", "program": "VASP 6.6.1", "structure_from": "r²SCAN+U", "magnetic_order_of_its_ground_state": "antiferromagnetic", "qualified_as": {"formation energy": "from ferromagnetic fcc Ni and O₂ molecules"}, "uncertainty_of_the_calculation": {"formation energy": 0.04, "cohesive energy": 0.13}, "notes": ["In our tests on six magnetic compounds with O, S or F and no f element, VASP's RPA missed the measured formation enthalpies by 0.05 eV per atom on average (r²SCAN by 0.08), and bound NiO 0.12 too weakly.", "The RPA's orbitals, r²SCAN's and not PBEsol's, were chosen here partly because they matched measured energies and volumes slightly better, in tests that may have included this crystal."], "values": {"formation energy": -1.38, "cohesive energy": 5.13}, "minus_measured": {"formation energy": 0.1, "cohesive energy": -0.28}}]}, "without_a_value": [{"methods": ["AM05 in VASP"], "why": "It ran, and gave no value of this that we count. Its report says: Elemental C couldn't be calculated in AM05, so there is no formation energy."}, {"methods": ["SCAN in VASP"], "why": "Our set-up doesn't run it."}, {"methods": ["r²SCAN-L in VASP"], "why": "Our set-up doesn't run it."}, {"methods": ["OFR2 in VASP"], "why": "Our set-up doesn't run it."}, {"methods": ["AFQMC on cohesion"], "why": "Our set-up doesn't run it: This set-up of AFQMC has no energy for a free atom of Ni."}, {"methods": ["diffusion Monte Carlo on cohesion"], "why": "Our set-up doesn't run it: As it's set up here, diffusion Monte Carlo takes only an insulator without moments, and this crystal isn't one."}], "notes_on_the_results": {"notes_on_several_methods": [{"methods": ["PBE+D3", "revPBE+D3", "r²SCAN+D3", "HSE06+D3"], "note": "D3's coefficients change steeply with this crystal's size, which may have given it a false cell, energy, modulus or magnetic order."}]}}